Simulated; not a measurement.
{"formula": "IrSe2", "space_group": "Pnma", "property": "cell", "units": {"volume": "Å³ per atom", "a": "Å", "b": "Å", "c": "Å"}, "notes": ["The measured volume is a single paper's, mostly at room temperature, and other papers' can differ from it by 1 or 2%.", "A calculated cell leaves out zero-point and thermal expansion, unless its method names them.", "The starting structure is a measured one from the Crystallography Open Database, with 24 atoms in the primitive cell.", "A method without structure_from relaxed the crystal itself. Its time sums all of its runs on this crystal, with any search of magnetic orders. A method with structure_from starts from that ground state, whose runs its time leaves out, and so does one with relaxed_again_from, which then relaxes the crystal by its own method. Runs on elements and free atoms, which many crystals share, are mostly left out too. Machines differ, so like runs' times can differ severalfold. K-points are counted before symmetry."], "measured": [{"quantity": "volume", "value": 19.35, "conditions": "at an unlisted temperature", "source": "Wyckoff, Crystal Structures, volume 1, 1963; COD 9009096"}, {"quantity": "a", "value": 20.94, "conditions": "at an unlisted temperature", "source": "Wyckoff, Crystal Structures, volume 1, 1963; COD 9009096"}, {"quantity": "b", "value": 3.74, "conditions": "at an unlisted temperature", "source": "Wyckoff, Crystal Structures, volume 1, 1963; COD 9009096"}, {"quantity": "c", "value": 5.93, "conditions": "at an unlisted temperature", "source": "Wyckoff, Crystal Structures, volume 1, 1963; COD 9009096"}], "calculated": {"the local density approximation": [{"method": "LDA", "program": "our DFT code", "values": {"volume": 19.04, "a": 20.768, "b": 3.737, "c": 5.887}, "minus_measured": {"volume": -0.31, "a": -0.172, "b": -0.003, "c": -0.043}, "volume_above_measured_percent": -1.6, "vCPU_hours": 0.76, "longest_run": "Our DFT code, LDA single point (24 atoms, 128 k-points): 82 s on 4 vCPUs (AMD EPYC)"}], "GGAs": [{"method": "AM05", "program": "VASP 6.6.1", "values": {"volume": 19.4, "a": 20.912, "b": 3.757, "c": 5.926}, "minus_measured": {"volume": 0.05, "a": -0.028, "b": 0.017, "c": -0.004}, "volume_above_measured_percent": 0.3}, {"method": "BLYP", "program": "our DFT code", "values": {"volume": 21.58, "a": 21.772, "b": 3.863, "c": 6.157}, "minus_measured": {"volume": 2.23, "a": 0.832, "b": 0.123, "c": 0.227}, "volume_above_measured_percent": 11.5, "vCPU_hours": 0.66, "longest_run": "Our DFT code, BLYP single point (24 atoms, 20 k-points, spin-polarised): 56 s on 4 vCPUs (AMD EPYC)"}, {"method": "PBE", "program": "VASP 6.6.1", "values": {"volume": 20.24, "a": 21.245, "b": 3.8, "c": 6.015}, "minus_measured": {"volume": 0.89, "a": 0.305, "b": 0.06, "c": 0.085}, "volume_above_measured_percent": 4.6}, {"method": "PBE", "program": "our DFT code", "values": {"volume": 20.23, "a": 21.239, "b": 3.8, "c": 6.014}, "minus_measured": {"volume": 0.88, "a": 0.299, "b": 0.06, "c": 0.084}, "volume_above_measured_percent": 4.5, "vCPU_hours": 0.66, "longest_run": "Our DFT code, PBE single point (24 atoms, 128 k-points): 70 s on 4 vCPUs (AMD EPYC)"}, {"method": "PBEsol", "program": "our DFT code", "values": {"volume": 19.41, "a": 20.91, "b": 3.759, "c": 5.927}, "minus_measured": {"volume": 0.06, "a": -0.03, "b": 0.019, "c": -0.003}, "volume_above_measured_percent": 0.3, "vCPU_hours": 0.66, "longest_run": "Our DFT code, PBEsol single point (24 atoms, 128 k-points): 77 s on 4 vCPUs (AMD EPYC)"}, {"method": "PBEsol", "program": "VASP 6.6.1", "values": {"volume": 19.42, "a": 20.914, "b": 3.76, "c": 5.927}, "minus_measured": {"volume": 0.07, "a": -0.026, "b": 0.02, "c": -0.003}, "volume_above_measured_percent": 0.4}, {"method": "revPBE", "program": "our DFT code", "values": {"volume": 20.55, "a": 21.372, "b": 3.816, "c": 6.048}, "minus_measured": {"volume": 1.2, "a": 0.432, "b": 0.076, "c": 0.118}, "volume_above_measured_percent": 6.2, "vCPU_hours": 0.63, "longest_run": "Our DFT code, revPBE single point (24 atoms, 128 k-points): 77 s on 4 vCPUs (AMD EPYC)"}, {"method": "RPBE", "program": "our DFT code", "values": {"volume": 20.68, "a": 21.425, "b": 3.822, "c": 6.062}, "minus_measured": {"volume": 1.33, "a": 0.485, "b": 0.082, "c": 0.132}, "volume_above_measured_percent": 6.9, "vCPU_hours": 0.69, "longest_run": "Our DFT code, RPBE single point (24 atoms, 128 k-points): 83 s on 4 vCPUs (AMD EPYC)"}], "GGAs with dispersion forces": [{"method": "BEEF-vdW", "program": "VASP 6.6.1", "values": {"volume": 20.58, "a": 21.378, "b": 3.813, "c": 6.059}, "minus_measured": {"volume": 1.23, "a": 0.438, "b": 0.073, "c": 0.129}, "volume_above_measured_percent": 6.3}, {"method": "optB86b-vdW", "program": "VASP 6.6.1", "values": {"volume": 19.92, "a": 21.127, "b": 3.78, "c": 5.986}, "minus_measured": {"volume": 0.57, "a": 0.187, "b": 0.04, "c": 0.056}, "volume_above_measured_percent": 2.9}, {"method": "optB88-vdW", "program": "VASP 6.6.1", "values": {"volume": 20.35, "a": 21.302, "b": 3.8, "c": 6.032}, "minus_measured": {"volume": 1.0, "a": 0.362, "b": 0.06, "c": 0.102}, "volume_above_measured_percent": 5.2}, {"method": "PBE+D3", "program": "our DFT code", "values": {"volume": 19.53, "a": 20.959, "b": 3.764, "c": 5.942}, "minus_measured": {"volume": 0.18, "a": 0.019, "b": 0.024, "c": 0.012}, "volume_above_measured_percent": 0.9, "vCPU_hours": 0.94, "longest_run": "Our DFT code, PBE+D3 single point (24 atoms, 128 k-points): 71 s on 4 vCPUs (AMD EPYC)"}, {"method": "rev-vdW-DF2", "program": "VASP 6.6.1", "values": {"volume": 19.94, "a": 21.131, "b": 3.782, "c": 5.988}, "minus_measured": {"volume": 0.59, "a": 0.191, "b": 0.042, "c": 0.058}, "volume_above_measured_percent": 3.0}, {"method": "revPBE+D3", "program": "our DFT code", "values": {"volume": 19.2, "a": 20.828, "b": 3.744, "c": 5.909}, "minus_measured": {"volume": -0.15, "a": -0.112, "b": 0.004, "c": -0.021}, "volume_above_measured_percent": -0.8, "vCPU_hours": 0.63, "longest_run": "Our DFT code, revPBE+D3 single point (24 atoms, 20 k-points, spin-polarised): 75 s on 4 vCPUs (AMD EPYC)"}, {"method": "rVV10", "program": "VASP 6.6.1", "values": {"volume": 20.93, "a": 21.509, "b": 3.836, "c": 6.088}, "minus_measured": {"volume": 1.58, "a": 0.569, "b": 0.096, "c": 0.158}, "volume_above_measured_percent": 8.2}, {"method": "vdW-DF-cx", "program": "VASP 6.6.1", "values": {"volume": 19.62, "a": 21.004, "b": 3.765, "c": 5.954}, "minus_measured": {"volume": 0.27, "a": 0.064, "b": 0.025, "c": 0.024}, "volume_above_measured_percent": 1.4}, {"method": "vdW-DF2", "program": "VASP 6.6.1", "values": {"volume": 22.37, "a": 22.068, "b": 3.901, "c": 6.238}, "minus_measured": {"volume": 3.02, "a": 1.128, "b": 0.161, "c": 0.308}, "volume_above_measured_percent": 15.6}, {"method": "vdW-DF3-opt2", "program": "VASP 6.6.1", "values": {"volume": 19.87, "a": 21.101, "b": 3.779, "c": 5.98}, "minus_measured": {"volume": 0.52, "a": 0.161, "b": 0.039, "c": 0.05}, "volume_above_measured_percent": 2.7}], "meta-GGAs": [{"method": "LAK", "program": "VASP 6.6.1", "values": {"volume": 20.56, "a": 21.389, "b": 3.807, "c": 6.059}, "minus_measured": {"volume": 1.21, "a": 0.449, "b": 0.067, "c": 0.129}, "volume_above_measured_percent": 6.2}, {"method": "MS2", "program": "VASP 6.6.1", "values": {"volume": 19.45, "a": 20.966, "b": 3.752, "c": 5.935}, "minus_measured": {"volume": 0.1, "a": 0.026, "b": 0.012, "c": 0.005}, "volume_above_measured_percent": 0.5}, {"method": "OFR2", "program": "VASP 6.6.1", "values": {"volume": 19.54, "a": 21.019, "b": 3.752, "c": 5.947}, "minus_measured": {"volume": 0.19, "a": 0.079, "b": 0.012, "c": 0.017}, "volume_above_measured_percent": 1.0}, {"method": "revTPSS", "program": "VASP 6.6.1", "values": {"volume": 19.61, "a": 21.041, "b": 3.757, "c": 5.953}, "minus_measured": {"volume": 0.26, "a": 0.101, "b": 0.017, "c": 0.023}, "volume_above_measured_percent": 1.3}, {"method": "r²SCAN", "program": "our DFT code", "values": {"volume": 19.82, "a": 21.147, "b": 3.762, "c": 5.98}, "minus_measured": {"volume": 0.47, "a": 0.207, "b": 0.022, "c": 0.05}, "volume_above_measured_percent": 2.4, "vCPU_hours": 0.69, "longest_run": "Our DFT code, r²SCAN single point with band energies (24 atoms, 48 k-points, bands at 83 k-points): 45 s on 16 vCPUs (Intel Xeon)"}, {"method": "r²SCAN", "program": "VASP 6.6.1", "values": {"volume": 19.81, "a": 21.139, "b": 3.761, "c": 5.979}, "minus_measured": {"volume": 0.46, "a": 0.199, "b": 0.021, "c": 0.049}, "volume_above_measured_percent": 2.4}, {"method": "r²SCAN", "program": "ABINIT 10.8.3", "values": {"volume": 19.85, "a": 21.156, "b": 3.764, "c": 5.983}, "minus_measured": {"volume": 0.5, "a": 0.216, "b": 0.024, "c": 0.053}, "volume_above_measured_percent": 2.6}, {"method": "r²SCAN+D3", "program": "our DFT code", "values": {"volume": 19.52, "a": 21.026, "b": 3.746, "c": 5.948}, "minus_measured": {"volume": 0.17, "a": 0.086, "b": 0.006, "c": 0.018}, "volume_above_measured_percent": 0.9, "vCPU_hours": 0.55, "longest_run": "Our DFT code, r²SCAN+D3 single point (24 atoms, 80 k-points): 76 s on 4 vCPUs (AMD EPYC)"}, {"method": "r²SCAN+D4", "program": "our DFT code", "values": {"volume": 19.59, "a": 21.053, "b": 3.75, "c": 5.955}, "minus_measured": {"volume": 0.24, "a": 0.113, "b": 0.01, "c": 0.025}, "volume_above_measured_percent": 1.3, "vCPU_hours": 0.59, "longest_run": "Our DFT code, r²SCAN+D4 single point (24 atoms, 20 k-points, spin-polarised): 84 s on 4 vCPUs (AMD EPYC)"}, {"method": "r²SCAN+rVV10", "program": "our DFT code", "values": {"volume": 19.58, "a": 21.049, "b": 3.749, "c": 5.954}, "minus_measured": {"volume": 0.23, "a": 0.109, "b": 0.009, "c": 0.024}, "volume_above_measured_percent": 1.2, "vCPU_hours": 0.76, "longest_run": "Our DFT code, r²SCAN+rVV10 single point (24 atoms, 20 k-points, spin-polarised): 88 s on 4 vCPUs (AMD EPYC)"}, {"method": "r²SCAN-L", "program": "VASP 6.6.1", "values": {"volume": 20.2, "a": 21.3, "b": 3.781, "c": 6.019}, "minus_measured": {"volume": 0.85, "a": 0.36, "b": 0.041, "c": 0.089}, "volume_above_measured_percent": 4.4}, {"method": "SCAN", "program": "VASP 6.6.1", "values": {"volume": 19.48, "a": 20.986, "b": 3.748, "c": 5.943}, "minus_measured": {"volume": 0.13, "a": 0.046, "b": 0.008, "c": 0.013}, "volume_above_measured_percent": 0.7}], "hybrid functionals": [{"method": "B3LYP", "program": "our DFT code", "values": {"volume": 20.62, "a": 21.388, "b": 3.812, "c": 6.07}, "minus_measured": {"volume": 1.27, "a": 0.448, "b": 0.072, "c": 0.14}, "volume_above_measured_percent": 6.6, "vCPU_hours": 8.4, "longest_run": "Our DFT code, B3LYP single point (24 atoms, 18 k-points): 4.7 min on 16 vCPUs (AMD EPYC)"}, {"method": "HSE06", "program": "our DFT code", "values": {"volume": 19.47, "a": 20.941, "b": 3.753, "c": 5.947}, "minus_measured": {"volume": 0.12, "a": 0.001, "b": 0.013, "c": 0.017}, "volume_above_measured_percent": 0.6, "vCPU_hours": 10, "longest_run": "Our DFT code, HSE06 relaxation (24 atoms, 18 k-points, 8 steps): 5.5 min on 16 vCPUs (Intel Xeon)"}, {"method": "HSE06", "program": "VASP 6.6.1", "values": {"volume": 19.44, "a": 20.953, "b": 3.748, "c": 5.941}, "minus_measured": {"volume": 0.09, "a": 0.013, "b": 0.008, "c": 0.011}, "volume_above_measured_percent": 0.5}, {"method": "HSE06+D3", "program": "our DFT code", "values": {"volume": 18.74, "a": 20.646, "b": 3.714, "c": 5.865}, "minus_measured": {"volume": -0.61, "a": -0.294, "b": -0.026, "c": -0.065}, "volume_above_measured_percent": -3.2, "vCPU_hours": 8.7, "longest_run": "Our DFT code, HSE06 single point (24 atoms, 42 k-points): 4.7 min on 32 vCPUs (Intel Xeon)"}, {"method": "HSEsol", "program": "our DFT code", "values": {"volume": 19.02, "a": 20.763, "b": 3.728, "c": 5.896}, "minus_measured": {"volume": -0.33, "a": -0.177, "b": -0.012, "c": -0.034}, "volume_above_measured_percent": -1.7, "vCPU_hours": 17, "longest_run": "Our DFT code, HSEsol relaxation (24 atoms, 18 k-points, 7 steps): 11 min on 16 vCPUs (AMD EPYC)"}, {"method": "PBE0", "program": "our DFT code", "values": {"volume": 19.49, "a": 20.945, "b": 3.754, "c": 5.949}, "minus_measured": {"volume": 0.14, "a": 0.005, "b": 0.014, "c": 0.019}, "volume_above_measured_percent": 0.7, "vCPU_hours": 9.4, "longest_run": "Our DFT code, PBE0 single point (24 atoms, 18 k-points, spin-polarised): 7.9 min on 32 vCPUs (AMD EPYC)"}, {"method": "r²SCAN0", "program": "our DFT code", "values": {"volume": 19.3, "a": 20.909, "b": 3.734, "c": 5.934}, "minus_measured": {"volume": -0.05, "a": -0.031, "b": -0.006, "c": 0.004}, "volume_above_measured_percent": -0.2, "vCPU_hours": 6.0, "longest_run": "Our DFT code, r²SCAN0 single point (24 atoms, 18 k-points, spin-polarised): 3.7 min on 32 vCPUs (AMD EPYC)"}, {"method": "r²SCANh", "program": "our DFT code", "values": {"volume": 19.6, "a": 21.041, "b": 3.75, "c": 5.962}, "minus_measured": {"volume": 0.25, "a": 0.101, "b": 0.01, "c": 0.032}, "volume_above_measured_percent": 1.3, "vCPU_hours": 7.8, "longest_run": "Our DFT code, r²SCANh single point (24 atoms, 42 k-points): 4.1 min on 32 vCPUs (Intel Xeon)"}]}}